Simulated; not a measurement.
{"formula": "AlO(OH)", "space_group": "Pnma", "property": "thermal expansion", "units": {"linear thermal expansion along a": "10⁻⁶/K", "linear thermal expansion along b": "10⁻⁶/K", "linear thermal expansion along c": "10⁻⁶/K"}, "notes": ["The starting structure is a measured one from the Crystallography Open Database, with 16 atoms in the primitive cell.", "A method without structure_from relaxed the crystal itself. Its time sums all of its runs on this crystal, with any search of magnetic orders. A method with structure_from starts from that ground state, whose runs its time leaves out, and so does one with relaxed_again_from, which then relaxes the crystal by its own method. Runs on elements and free atoms, which many crystals share, are mostly left out too. Machines differ, so like runs' times can differ severalfold. K-points are counted before symmetry."], "notes_on_several_methods": [{"methods": "all", "note": "This first-order formula was chosen here over the full quasi-harmonic one because it matched measured expansions better, and this crystal may have been among those compared."}], "measured": [{"quantity": "linear thermal expansion along a", "value": 8.28, "conditions": "along a, at 300 K, by x-ray diffraction, on a single crystal", "source": "quoted by Huang et al., Frontiers in Earth Science, 2021", "remark": "In this crystal's measurements, a, b and c should be those of about 9.43, 2.85 and 4.40 Å. They haven't been renamed to suit the calculated cell, which may name its axes otherwise, as may the papers."}, {"quantity": "linear thermal expansion along b", "value": 7.7, "conditions": "along b, at 300 K, by x-ray diffraction, on a single crystal", "source": "quoted by Huang et al., Frontiers in Earth Science, 2021", "remark": "In this crystal's measurements, a, b and c should be those of about 9.43, 2.85 and 4.40 Å. They haven't been renamed to suit the calculated cell, which may name its axes otherwise, as may the papers."}, {"quantity": "linear thermal expansion along c", "value": 9.03, "conditions": "along c, at 300 K, by x-ray diffraction, on a single crystal", "source": "quoted by Huang et al., Frontiers in Earth Science, 2021", "remark": "In this crystal's measurements, a, b and c should be those of about 9.43, 2.85 and 4.40 Å. They haven't been renamed to suit the calculated cell, which may name its axes otherwise, as may the papers."}], "calculated": {"learned potentials": [{"method": "PET-MAD, quasi-harmonic to first order, on a structure that the potential relaxed and DFT didn't, at 300 K", "program": "the learned potential PET-MAD", "relaxed_again_from": "r²SCAN", "calculation": "quasi-harmonic phonons in a learned potential", "values": {"linear thermal expansion along a": 7.25, "linear thermal expansion along b": 7.87, "linear thermal expansion along c": 10.2}, "minus_measured": {"linear thermal expansion along a": -1.03, "linear thermal expansion along b": 0.17, "linear thermal expansion along c": 1.2}, "vCPU_hours": 0.62, "longest_run": "The learned potential PET-MAD, relaxation, and quasi-harmonic phonons in supercells (16-atom unit cell): 9.0 min on 4 vCPUs (AMD EPYC)", "notes_on_the_results": {"notes": ["The axes are those of its cell in Pnma, with a = 9.43, b = 2.85 and c = 4.39 Å. The values along them are very unsure: the length of our pulls alone can part two equivalent directions by 10 × 10⁻⁶/K, as it did when hcp Zr was treated as orthorhombic. It leaves out electrons, spins, defects, melting and other changes of phase, and any anharmonicity beyond the modes' shift with strain."]}}, {"method": "PET-OMAD, quasi-harmonic to first order, on a structure that the potential relaxed and DFT didn't, at 300 K", "program": "the learned potential PET-OMAD", "relaxed_again_from": "r²SCAN", "calculation": "quasi-harmonic phonons in a learned potential", "values": {"linear thermal expansion along a": 7.55, "linear thermal expansion along b": 5.95, "linear thermal expansion along c": 8.67}, "minus_measured": {"linear thermal expansion along a": -0.73, "linear thermal expansion along b": -1.75, "linear thermal expansion along c": -0.36}, "vCPU_hours": 0.45, "longest_run": "The learned potential PET-OMAD, relaxation, and quasi-harmonic phonons in supercells (16-atom unit cell): 6.6 min on 4 vCPUs (AMD EPYC)", "notes_on_the_results": {"notes": ["The axes are those of its cell in Pnma, with a = 9.42, b = 2.85 and c = 4.36 Å. The values along them are very unsure: the length of our pulls alone can part two equivalent directions by 10 × 10⁻⁶/K, as it did when hcp Zr was treated as orthorhombic."]}}, {"method": "PET-OMat, quasi-harmonic to first order, on a structure that the potential relaxed and DFT didn't, at 300 K", "program": "the learned potential PET-OMat", "relaxed_again_from": "r²SCAN", "calculation": "quasi-harmonic phonons in a learned potential", "values": {"linear thermal expansion along a": 8.39, "linear thermal expansion along b": 8.54, "linear thermal expansion along c": 8.64}, "minus_measured": {"linear thermal expansion along a": 0.11, "linear thermal expansion along b": 0.84, "linear thermal expansion along c": -0.39}, "vCPU_hours": 0.45, "longest_run": "The learned potential PET-OMat, relaxation, and quasi-harmonic phonons in supercells (16-atom unit cell): 6.6 min on 4 vCPUs (AMD EPYC)", "notes_on_the_results": {"notes": ["The axes are those of its cell in Pnma, with a = 9.51, b = 2.87 and c = 4.45 Å. The values along them are very unsure: the length of our pulls alone can part two equivalent directions by 10 × 10⁻⁶/K, as it did when hcp Zr was treated as orthorhombic. It leaves out electrons, spins, defects, melting and other changes of phase, and any anharmonicity beyond the modes' shift with strain."]}}], "GGAs": [{"method": "PBEsol, quasi-harmonic to first order, at 300 K, on the crystal relaxed again in that", "program": "The DFT code; the learned potential PET-OMAD; the learned potential PET-MAD; the learned potential PET-OMat", "relaxed_again_from": "r²SCAN", "calculation": "quasi-harmonic phonons", "notes": ["Learned potentials only chose its wavevectors and screened its stability."], "caution": "Some of these results are doubtful; see the notes after them.", "values": {"linear thermal expansion along a": 7.9, "linear thermal expansion along b": 6.29, "linear thermal expansion along c": 7.9}, "minus_measured": {"linear thermal expansion along a": -0.38, "linear thermal expansion along b": -1.41, "linear thermal expansion along c": -1.13}, "vCPU_hours": 4.7, "longest_run": "PBEsol single point (64 atoms, 24 k-points): 28 s on 16 vCPUs (Intel Xeon)", "notes_on_the_results": {"notes": ["At 100 K these wavevectors give 1.4, which may be far off, since they stand poorly for the lowest modes."]}}], "meta-GGAs": [{"method": "r²SCAN, quasi-harmonic to first order, at 300 K", "program": "The DFT code; the learned potential PET-OMAD; the learned potential PET-MAD; the learned potential PET-OMat", "structure_from": "r²SCAN", "calculation": "quasi-harmonic phonons", "notes": ["Learned potentials only chose its wavevectors and screened its stability."], "caution": "Some of these results are doubtful; see the notes after them.", "values": {"linear thermal expansion along a": 8.33, "linear thermal expansion along b": 6.15, "linear thermal expansion along c": 9.03}, "minus_measured": {"linear thermal expansion along a": 0.05, "linear thermal expansion along b": -1.55, "linear thermal expansion along c": 0.0}, "vCPU_hours": 9.8, "longest_run": "r²SCAN single point (64 atoms, 24 k-points): 33 s on 16 vCPUs (Intel Xeon)", "notes_on_the_results": {"notes": ["At 100 K these wavevectors give 1.7, which may be far off, since they stand poorly for the lowest modes."]}}]}}